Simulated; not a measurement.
{"formula": "AuTeI", "space_group": "P2_1/c", "property": "cell", "units": {"volume": "Å³ per atom", "a": "Å", "b": "Å", "c": "Å", "β": "degrees"}, "notes": ["The measured volume is a single paper's, mostly at room temperature, and other papers' can differ from it by 1 or 2%.", "A calculated cell leaves out zero-point and thermal expansion, unless its method names them.", "The starting structure is a measured one from the Crystallography Open Database, with 12 atoms in the primitive cell.", "The measured cell has been carried to the calculated one's setting, which needn't be its paper's.", "A method without structure_from relaxed the crystal itself. Its time sums all of its runs on this crystal, with any search of magnetic orders. A method with structure_from starts from that ground state, whose runs its time leaves out, and so does one with relaxed_again_from, which then relaxes the crystal by its own method. Runs on elements and free atoms, which many crystals share, are mostly left out too. Machines differ, so like runs' times can differ severalfold. K-points are counted before symmetry."], "caution": "Some of these results are doubtful; see the notes after them.", "measured": [{"quantity": "volume", "value": 32.36, "conditions": "at an unlisted temperature", "source": "Fenner and Mootz, Journal of Solid State Chemistry, 1978; COD 1510182"}, {"quantity": "a", "value": 7.313, "conditions": "at an unlisted temperature", "source": "Fenner and Mootz, Journal of Solid State Chemistry, 1978; COD 1510182"}, {"quantity": "b", "value": 7.624, "conditions": "at an unlisted temperature", "source": "Fenner and Mootz, Journal of Solid State Chemistry, 1978; COD 1510182"}, {"quantity": "c", "value": 7.255, "conditions": "at an unlisted temperature", "source": "Fenner and Mootz, Journal of Solid State Chemistry, 1978; COD 1510182"}, {"quantity": "β", "value": 106.26, "conditions": "at an unlisted temperature", "source": "Fenner and Mootz, Journal of Solid State Chemistry, 1978; COD 1510182"}], "calculated": {"the local density approximation": [{"method": "LDA", "program": "our DFT code", "values": {"volume": 30.57, "a": 6.882, "b": 7.593, "c": 7.297, "β": 105.87}, "minus_measured": {"volume": -1.79, "a": -0.431, "b": -0.031, "c": 0.042, "β": -0.39}, "volume_above_measured_percent": -5.5, "vCPU_hours": 0.62, "longest_run": "Our DFT code, LDA relaxation (12 atoms, 48 k-points, 7 steps): 2.4 min on 4 vCPUs (Intel Xeon)"}], "GGAs": [{"method": "AM05", "program": "VASP 6.6.1", "caution": "Some of these results are doubtful; see the notes after them.", "values": {"volume": 55.03}, "minus_measured": {"volume": 22.67}, "volume_above_measured_percent": 70.0}, {"method": "BLYP", "program": "our DFT code", "caution": "Some of these results are doubtful; see the notes after them.", "values": {"volume": 67.9}, "minus_measured": {"volume": 35.54}, "volume_above_measured_percent": 109.8, "vCPU_hours": 0.8, "longest_run": "Our DFT code, BLYP single point with band energies (12 atoms, 12 k-points, bands at 30 k-points, cell with vacuum): 79 s on 4 vCPUs (Intel Xeon)"}, {"method": "PBE", "program": "VASP 6.6.1", "values": {"volume": 37.57, "a": 8.025, "b": 7.885, "c": 7.416, "β": 106.1}, "minus_measured": {"volume": 5.21, "a": 0.712, "b": 0.261, "c": 0.161, "β": -0.16}, "volume_above_measured_percent": 16.1}, {"method": "PBE", "program": "our DFT code", "values": {"volume": 37.7, "a": 8.021, "b": 7.899, "c": 7.412, "β": 105.6}, "minus_measured": {"volume": 5.34, "a": 0.708, "b": 0.275, "c": 0.157, "β": -0.66}, "volume_above_measured_percent": 16.5, "vCPU_hours": 0.53, "longest_run": "Our DFT code, PBE single point with band energies (12 atoms, 3×3×3 k-mesh, bands at 61 k-points): 77 s on 4 vCPUs (Intel Xeon)"}, {"method": "PBEsol", "program": "our DFT code", "values": {"volume": 32.59, "a": 7.239, "b": 7.678, "c": 7.316, "β": 105.91}, "minus_measured": {"volume": 0.23, "a": -0.074, "b": 0.054, "c": 0.061, "β": -0.35}, "volume_above_measured_percent": 0.7, "vCPU_hours": 0.61, "longest_run": "Our DFT code, PBEsol single point (12 atoms, 128 k-points): 77 s on 4 vCPUs (Intel Xeon)"}, {"method": "PBEsol", "program": "VASP 6.6.1", "values": {"volume": 32.68, "a": 7.24, "b": 7.707, "c": 7.302, "β": 105.77}, "minus_measured": {"volume": 0.32, "a": -0.073, "b": 0.083, "c": 0.047, "β": -0.49}, "volume_above_measured_percent": 1.0}, {"method": "revPBE", "program": "our DFT code", "caution": "Some of these results are doubtful; see the notes after them.", "values": {"volume": 51.24}, "minus_measured": {"volume": 18.88}, "volume_above_measured_percent": 58.3, "vCPU_hours": 0.74, "longest_run": "Our DFT code, revPBE single point with band energies (12 atoms, 18 k-points, bands at 45 k-points): 1.9 min on 4 vCPUs (Intel Xeon)"}, {"method": "RPBE", "program": "our DFT code", "caution": "Some of these results are doubtful; see the notes after them.", "values": {"volume": 46.59, "a": 9.515, "b": 8.026, "c": 7.534, "β": 103.64}, "minus_measured": {"volume": 14.23, "a": 2.202, "b": 0.402, "c": 0.279, "β": -2.62}, "volume_above_measured_percent": 44.0, "vCPU_hours": 0.73, "longest_run": "Our DFT code, RPBE single point with band energies (12 atoms, 3×3×3 k-mesh, bands at 40 k-points): 74 s on 4 vCPUs (Intel Xeon)"}], "GGAs with dispersion forces": [{"method": "BEEF-vdW", "program": "VASP 6.6.1", "values": {"volume": 37.55, "a": 8.031, "b": 7.893, "c": 7.457, "β": 107.58}, "minus_measured": {"volume": 5.19, "a": 0.718, "b": 0.269, "c": 0.202, "β": 1.32}, "volume_above_measured_percent": 16.0}, {"method": "optB86b-vdW", "program": "VASP 6.6.1", "values": {"volume": 32.59, "a": 7.184, "b": 7.631, "c": 7.403, "β": 105.51}, "minus_measured": {"volume": 0.23, "a": -0.129, "b": 0.007, "c": 0.148, "β": -0.75}, "volume_above_measured_percent": 0.7}, {"method": "optB88-vdW", "program": "VASP 6.6.1", "values": {"volume": 33.53, "a": 7.266, "b": 7.731, "c": 7.449, "β": 105.95}, "minus_measured": {"volume": 1.17, "a": -0.047, "b": 0.107, "c": 0.194, "β": -0.31}, "volume_above_measured_percent": 3.6}, {"method": "PBE+D3", "program": "our DFT code", "values": {"volume": 31.61, "a": 7.025, "b": 7.536, "c": 7.433, "β": 105.46}, "minus_measured": {"volume": -0.75, "a": -0.288, "b": -0.088, "c": 0.178, "β": -0.8}, "volume_above_measured_percent": -2.3, "vCPU_hours": 0.67, "longest_run": "Our DFT code, PBE+D3 single point (12 atoms, 128 k-points): 79 s on 4 vCPUs (Intel Xeon)"}, {"method": "rev-vdW-DF2", "program": "VASP 6.6.1", "values": {"volume": 32.77, "a": 7.19, "b": 7.672, "c": 7.404, "β": 105.64}, "minus_measured": {"volume": 0.41, "a": -0.123, "b": 0.048, "c": 0.149, "β": -0.62}, "volume_above_measured_percent": 1.3}, {"method": "revPBE+D3", "program": "our DFT code", "values": {"volume": 29.95, "a": 6.764, "b": 7.348, "c": 7.483, "β": 104.9}, "minus_measured": {"volume": -2.41, "a": -0.549, "b": -0.276, "c": 0.228, "β": -1.36}, "volume_above_measured_percent": -7.4, "vCPU_hours": 0.86, "longest_run": "Our DFT code, revPBE+D3 relaxation (12 atoms, 16 k-points, 8 steps): 77 s on 4 vCPUs (Intel Xeon)"}, {"method": "rVV10", "program": "VASP 6.6.1", "values": {"volume": 33.81, "a": 7.178, "b": 7.822, "c": 7.52, "β": 106.07}, "minus_measured": {"volume": 1.45, "a": -0.135, "b": 0.198, "c": 0.265, "β": -0.19}, "volume_above_measured_percent": 4.5}, {"method": "vdW-DF-cx", "program": "VASP 6.6.1", "values": {"volume": 31.65, "a": 7.062, "b": 7.553, "c": 7.38, "β": 105.21}, "minus_measured": {"volume": -0.71, "a": -0.251, "b": -0.071, "c": 0.125, "β": -1.05}, "volume_above_measured_percent": -2.2}, {"method": "vdW-DF2", "program": "VASP 6.6.1", "values": {"volume": 38.12, "a": 7.668, "b": 8.162, "c": 7.645, "β": 107.05}, "minus_measured": {"volume": 5.76, "a": 0.355, "b": 0.538, "c": 0.39, "β": 0.79}, "volume_above_measured_percent": 17.8}, {"method": "vdW-DF3-opt2", "program": "VASP 6.6.1", "values": {"volume": 32.31, "a": 7.108, "b": 7.644, "c": 7.405, "β": 105.51}, "minus_measured": {"volume": -0.05, "a": -0.205, "b": 0.02, "c": 0.15, "β": -0.75}, "volume_above_measured_percent": -0.2}], "meta-GGAs": [{"method": "LAK", "program": "VASP 6.6.1", "values": {"volume": 36.79, "a": 7.726, "b": 8.004, "c": 7.463, "β": 106.92}, "minus_measured": {"volume": 4.43, "a": 0.413, "b": 0.38, "c": 0.208, "β": 0.66}, "volume_above_measured_percent": 13.7}, {"method": "MS2", "program": "VASP 6.6.1", "values": {"volume": 34.45, "a": 7.612, "b": 7.728, "c": 7.261, "β": 104.54}, "minus_measured": {"volume": 2.09, "a": 0.299, "b": 0.104, "c": 0.006, "β": -1.72}, "volume_above_measured_percent": 6.5}, {"method": "OFR2", "program": "VASP 6.6.1", "values": {"volume": 33.12, "a": 7.337, "b": 7.723, "c": 7.282, "β": 105.6}, "minus_measured": {"volume": 0.76, "a": 0.024, "b": 0.099, "c": 0.027, "β": -0.66}, "volume_above_measured_percent": 2.3}, {"method": "revTPSS", "program": "VASP 6.6.1", "values": {"volume": 34.92, "a": 7.798, "b": 7.652, "c": 7.28, "β": 105.28}, "minus_measured": {"volume": 2.56, "a": 0.485, "b": 0.028, "c": 0.025, "β": -0.98}, "volume_above_measured_percent": 7.9}, {"method": "r²SCAN", "program": "our DFT code", "values": {"volume": 35.15, "a": 7.676, "b": 7.826, "c": 7.3, "β": 105.89}, "minus_measured": {"volume": 2.79, "a": 0.363, "b": 0.202, "c": 0.045, "β": -0.37}, "volume_above_measured_percent": 8.6, "vCPU_hours": 0.47, "longest_run": "Our DFT code, r²SCAN relaxation (12 atoms, 96 k-points, 5 steps): 24 s on 16 vCPUs (AMD EPYC)"}, {"method": "r²SCAN", "program": "VASP 6.6.1", "values": {"volume": 35.1, "a": 7.671, "b": 7.814, "c": 7.304, "β": 105.84}, "minus_measured": {"volume": 2.74, "a": 0.358, "b": 0.19, "c": 0.049, "β": -0.42}, "volume_above_measured_percent": 8.5}, {"method": "r²SCAN", "program": "ABINIT 10.8.3", "values": {"volume": 35.22, "a": 7.655, "b": 7.823, "c": 7.34, "β": 105.94}, "minus_measured": {"volume": 2.86, "a": 0.342, "b": 0.199, "c": 0.085, "β": -0.32}, "volume_above_measured_percent": 8.8}, {"method": "r²SCAN+D3", "program": "our DFT code", "values": {"volume": 33.01, "a": 7.308, "b": 7.696, "c": 7.315, "β": 105.67}, "minus_measured": {"volume": 0.65, "a": -0.005, "b": 0.072, "c": 0.06, "β": -0.59}, "volume_above_measured_percent": 2.0, "vCPU_hours": 0.42, "longest_run": "Our DFT code, r²SCAN+D3 relaxation (12 atoms, 16 k-points, 6 steps): 82 s on 4 vCPUs (Intel Xeon)"}, {"method": "r²SCAN+D4", "program": "our DFT code", "values": {"volume": 33.53, "a": 7.402, "b": 7.729, "c": 7.308, "β": 105.78}, "minus_measured": {"volume": 1.17, "a": 0.089, "b": 0.105, "c": 0.053, "β": -0.48}, "volume_above_measured_percent": 3.6, "vCPU_hours": 0.49, "longest_run": "Our DFT code, r²SCAN+D4 single point (12 atoms, 30 k-points, spin-polarised): 85 s on 4 vCPUs (Intel Xeon)"}, {"method": "r²SCAN+rVV10", "program": "our DFT code", "values": {"volume": 32.79, "a": 7.282, "b": 7.672, "c": 7.309, "β": 105.5}, "minus_measured": {"volume": 0.43, "a": -0.031, "b": 0.048, "c": 0.054, "β": -0.76}, "volume_above_measured_percent": 1.3, "vCPU_hours": 0.43, "longest_run": "Our DFT code, r²SCAN+rVV10 single point (12 atoms, 16 k-points): 24 s on 4 vCPUs (Intel Xeon)"}, {"method": "r²SCAN-L", "program": "VASP 6.6.1", "values": {"volume": 35.27, "a": 7.645, "b": 7.837, "c": 7.342, "β": 105.81}, "minus_measured": {"volume": 2.91, "a": 0.332, "b": 0.213, "c": 0.087, "β": -0.45}, "volume_above_measured_percent": 9.0}, {"method": "SCAN", "program": "VASP 6.6.1", "values": {"volume": 34.12, "a": 7.555, "b": 7.752, "c": 7.252, "β": 105.44}, "minus_measured": {"volume": 1.76, "a": 0.242, "b": 0.128, "c": -0.003, "β": -0.82}, "volume_above_measured_percent": 5.4}], "hybrid functionals": [{"method": "B3LYP", "program": "our DFT code", "caution": "Some of these results are doubtful; see the notes after them.", "values": {"volume": 62.07}, "minus_measured": {"volume": 29.71}, "volume_above_measured_percent": 91.8, "vCPU_hours": 5.1, "longest_run": "Our DFT code, B3LYP relaxation (12 atoms, 12 k-points, 19 steps): 8.0 min on 16 vCPUs (Intel Xeon)"}, {"method": "HSE06", "program": "our DFT code", "values": {"volume": 36.67, "a": 8.034, "b": 7.823, "c": 7.308, "β": 106.68}, "minus_measured": {"volume": 4.31, "a": 0.721, "b": 0.199, "c": 0.053, "β": 0.42}, "volume_above_measured_percent": 13.3, "vCPU_hours": 1.8, "longest_run": "Our DFT code, HSE06 relaxation (12 atoms, 12 k-points, 9 steps): 2.6 min on 16 vCPUs (Intel Xeon)"}, {"method": "HSE06+D3", "program": "our DFT code", "values": {"volume": 30.32, "a": 6.903, "b": 7.438, "c": 7.348, "β": 105.38}, "minus_measured": {"volume": -2.04, "a": -0.41, "b": -0.186, "c": 0.093, "β": -0.88}, "volume_above_measured_percent": -6.3, "vCPU_hours": 1.4, "longest_run": "Our DFT code, HSE06+D3 relaxation (12 atoms, 20 k-points, 7 steps): 64 s on 16 vCPUs (AMD EPYC)"}, {"method": "HSEsol", "program": "our DFT code", "values": {"volume": 33.27, "a": 7.463, "b": 7.732, "c": 7.231, "β": 106.89}, "minus_measured": {"volume": 0.91, "a": 0.15, "b": 0.108, "c": -0.024, "β": 0.63}, "volume_above_measured_percent": 2.8, "vCPU_hours": 7.4, "longest_run": "Our DFT code, HSEsol relaxation (12 atoms, 12 k-points, 8 steps): 22 min on 16 vCPUs (Intel Xeon)"}, {"method": "PBE0", "program": "our DFT code", "values": {"volume": 36.54, "a": 8.02, "b": 7.821, "c": 7.299, "β": 106.69}, "minus_measured": {"volume": 4.18, "a": 0.707, "b": 0.197, "c": 0.044, "β": 0.43}, "volume_above_measured_percent": 12.9, "vCPU_hours": 1.3, "longest_run": "Our DFT code, PBE0 relaxation (12 atoms, 12 k-points, 9 steps): 1.8 min on 16 vCPUs (AMD EPYC)"}, {"method": "r²SCAN0", "program": "our DFT code", "values": {"volume": 34.96, "a": 7.774, "b": 7.796, "c": 7.236, "β": 106.94}, "minus_measured": {"volume": 2.6, "a": 0.461, "b": 0.172, "c": -0.019, "β": 0.68}, "volume_above_measured_percent": 8.0, "vCPU_hours": 1.2, "longest_run": "Our DFT code, r²SCAN0 single point with band energies (12 atoms, 36 k-points, bands at 6 k-points): 96 s on 16 vCPUs (Intel Xeon)"}, {"method": "r²SCANh", "program": "our DFT code", "values": {"volume": 35.07, "a": 7.716, "b": 7.832, "c": 7.266, "β": 106.59}, "minus_measured": {"volume": 2.71, "a": 0.403, "b": 0.208, "c": 0.011, "β": 0.33}, "volume_above_measured_percent": 8.4, "vCPU_hours": 1.1, "longest_run": "Our DFT code, r²SCAN single point with band energies (12 atoms, 24 k-points, bands at 37 k-points): 67 s on 4 vCPUs (Intel Xeon)"}]}, "without_a_value": [{"methods": ["HSE06 in VASP"], "why": "It gave no result. The structure did not settle into a minimum in HSE06."}], "notes_on_the_results": {"notes_on_several_methods": [{"methods": ["AM05", "BLYP", "revPBE", "RPBE", "B3LYP"], "note": "Its relaxation moved far from the starting structure, so its bonding may differ from the real crystal's."}, {"methods": ["AM05", "BLYP", "revPBE", "RPBE", "B3LYP"], "note": "Its layers, chains or molecules are all but unbound in this functional, so its volume probably depends on where the relaxation stopped."}]}}